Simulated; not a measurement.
{"formula": "Cr2AlC", "space_group": "P6_3/mmc", "property": "sound and Debye temperature", "units": {"Debye temperature": "K"}, "notes": ["The starting structure is a calculated one from the Materials Project, with 8 atoms in the primitive cell.", "Each ground state has the lowest of a few collinear magnetic orders, which needn't be the real crystal's.", "A method without structure_from relaxed the crystal itself. Its time sums all of its runs on this crystal, with any search of magnetic orders. A method with structure_from starts from that ground state, whose runs its time leaves out, and so does one with relaxed_again_from, which then relaxes the crystal by its own method. Runs on elements and free atoms, which many crystals share, are mostly left out too. Machines differ, so like runs' times can differ severalfold. K-points are counted before symmetry."], "measured": [{"quantity": "Debye temperature", "value": 644, "conditions": "from the mean speed of sound, on a polycrystal", "source": "Hettinger et al., Physical Review B, 2005"}], "calculated": {"the local density approximation": [{"method": "LDA, from the elastic constants", "program": "our DFT code", "structure_from": "LDA", "calculation": "Christoffel's equation for sound", "values": {"Debye temperature": 779}, "minus_measured": {"Debye temperature": 135}, "vCPU_hours": 0.49, "longest_run": "Our DFT code, LDA relaxation in a fixed cell for the elastic constants (8 atoms, 3,456 k-points, 4 steps): 59 s on 16 vCPUs (AMD EPYC)"}], "GGAs": [{"method": "AM05, from the elastic constants", "program": "VASP 6.6.1", "structure_from": "AM05", "calculation": "Christoffel's equation for sound", "values": {"Debye temperature": 772}, "minus_measured": {"Debye temperature": 128}}, {"method": "BLYP, from the elastic constants", "program": "our DFT code", "structure_from": "BLYP", "calculation": "Christoffel's equation for sound", "magnetic_order_of_its_ground_state": "antiferromagnetic", "values": {"Debye temperature": 684}, "minus_measured": {"Debye temperature": 40}, "vCPU_hours": 5.8, "longest_run": "Our DFT code, BLYP relaxation in a fixed cell for the elastic constants (16 atoms, 1,932 k-points, spin-polarised, 4 steps): 3.9 min on 16 vCPUs (AMD EPYC)"}, {"method": "PBE, from the elastic constants", "program": "our DFT code", "structure_from": "PBE", "calculation": "Christoffel's equation for sound", "magnetic_order_of_its_ground_state": "antiferromagnetic", "values": {"Debye temperature": 732}, "minus_measured": {"Debye temperature": 88}, "vCPU_hours": 5.6, "longest_run": "Our DFT code, PBE relaxation in a fixed cell for the elastic constants (16 atoms, 2,016 k-points, spin-polarised, 4 steps): 4.7 min on 16 vCPUs (AMD EPYC)"}, {"method": "PBEsol, from the elastic constants", "program": "our DFT code", "structure_from": "PBEsol", "calculation": "Christoffel's equation for sound", "values": {"Debye temperature": 766}, "minus_measured": {"Debye temperature": 122}, "vCPU_hours": 0.58, "longest_run": "Our DFT code, PBEsol relaxation in a fixed cell for the elastic constants (8 atoms, 3,456 k-points, 4 steps): 58 s on 16 vCPUs (Intel Xeon)"}, {"method": "revPBE, from the elastic constants", "program": "our DFT code", "structure_from": "revPBE", "calculation": "Christoffel's equation for sound", "magnetic_order_of_its_ground_state": "antiferromagnetic", "values": {"Debye temperature": 720}, "minus_measured": {"Debye temperature": 76}, "vCPU_hours": 4.6, "longest_run": "Our DFT code, revPBE relaxation in a fixed cell for the elastic constants (16 atoms, 2,016 k-points, spin-polarised, 4 steps): 4.5 min on 16 vCPUs (AMD EPYC)"}, {"method": "RPBE, from the elastic constants", "program": "our DFT code", "structure_from": "RPBE", "calculation": "Christoffel's equation for sound", "magnetic_order_of_its_ground_state": "antiferromagnetic", "values": {"Debye temperature": 715}, "minus_measured": {"Debye temperature": 71}, "vCPU_hours": 5.3, "longest_run": "Our DFT code, RPBE relaxation in a fixed cell for the elastic constants (16 atoms, 2,016 k-points, spin-polarised, 4 steps): 4.7 min on 16 vCPUs (AMD EPYC)"}], "GGAs with dispersion forces": [{"method": "BEEF-vdW, from the elastic constants", "program": "VASP 6.6.1", "structure_from": "BEEF-vdW", "calculation": "Christoffel's equation for sound", "magnetic_order_of_its_ground_state": "antiferromagnetic", "values": {"Debye temperature": 729}, "minus_measured": {"Debye temperature": 85}}, {"method": "optB86b-vdW, from the elastic constants", "program": "VASP 6.6.1", "structure_from": "optB86b-vdW", "calculation": "Christoffel's equation for sound", "magnetic_order_of_its_ground_state": "antiferromagnetic, undecided", "values": {"Debye temperature": 739}, "minus_measured": {"Debye temperature": 95}}, {"method": "optB88-vdW, from the elastic constants", "program": "VASP 6.6.1", "structure_from": "optB88-vdW", "calculation": "Christoffel's equation for sound", "magnetic_order_of_its_ground_state": "antiferromagnetic", "values": {"Debye temperature": 723}, "minus_measured": {"Debye temperature": 79}}, {"method": "PBE+D3, from the elastic constants", "program": "our DFT code", "structure_from": "PBE+D3", "calculation": "Christoffel's equation for sound", "magnetic_order_of_its_ground_state": "antiferromagnetic, undecided", "values": {"Debye temperature": 759}, "minus_measured": {"Debye temperature": 115}, "vCPU_hours": 5.1, "longest_run": "Our DFT code, PBE+D3 relaxation in a fixed cell for the elastic constants (16 atoms, 2,016 k-points, spin-polarised, 4 steps): 5.2 min on 16 vCPUs (Intel Xeon)"}, {"method": "rev-vdW-DF2, from the elastic constants", "program": "VASP 6.6.1", "structure_from": "rev-vdW-DF2", "calculation": "Christoffel's equation for sound", "magnetic_order_of_its_ground_state": "antiferromagnetic, undecided", "values": {"Debye temperature": 738}, "minus_measured": {"Debye temperature": 94}}, {"method": "revPBE+D3, from the elastic constants", "program": "our DFT code", "structure_from": "revPBE+D3", "calculation": "Christoffel's equation for sound", "magnetic_order_of_its_ground_state": "antiferromagnetic, undecided", "values": {"Debye temperature": 774}, "minus_measured": {"Debye temperature": 130}, "vCPU_hours": 6.9, "longest_run": "Our DFT code, revPBE+D3 relaxation in a fixed cell for the elastic constants (16 atoms, 2,016 k-points, spin-polarised, 4 steps): 5.4 min on 16 vCPUs (AMD EPYC)"}, {"method": "rVV10, from the elastic constants", "program": "VASP 6.6.1", "structure_from": "rVV10", "calculation": "Christoffel's equation for sound", "magnetic_order_of_its_ground_state": "antiferromagnetic", "values": {"Debye temperature": 727}, "minus_measured": {"Debye temperature": 83}}, {"method": "vdW-DF-cx, from the elastic constants", "program": "VASP 6.6.1", "structure_from": "vdW-DF-cx", "calculation": "Christoffel's equation for sound", "magnetic_order_of_its_ground_state": "antiferromagnetic, undecided", "values": {"Debye temperature": 749}, "minus_measured": {"Debye temperature": 105}}, {"method": "vdW-DF2, from the elastic constants", "program": "VASP 6.6.1", "structure_from": "vdW-DF2", "calculation": "Christoffel's equation for sound", "magnetic_order_of_its_ground_state": "antiferromagnetic", "values": {"Debye temperature": 683}, "minus_measured": {"Debye temperature": 39}}, {"method": "vdW-DF3-opt2, from the elastic constants", "program": "VASP 6.6.1", "structure_from": "vdW-DF3-opt2", "calculation": "Christoffel's equation for sound", "magnetic_order_of_its_ground_state": "antiferromagnetic, undecided", "values": {"Debye temperature": 741}, "minus_measured": {"Debye temperature": 97}}], "meta-GGAs": [{"method": "LAK, from the elastic constants", "program": "VASP 6.6.1", "structure_from": "LAK", "calculation": "Christoffel's equation for sound", "magnetic_order_of_its_ground_state": "antiferromagnetic", "values": {"Debye temperature": 694}, "minus_measured": {"Debye temperature": 50}}, {"method": "MS2, from the elastic constants", "program": "VASP 6.6.1", "structure_from": "MS2", "calculation": "Christoffel's equation for sound", "magnetic_order_of_its_ground_state": "antiferromagnetic", "notes": ["In our tests on magnetic metals, MS2's runs in VASP on one structure settled in states up to 0.17 eV per atom apart."], "values": {"Debye temperature": 733}, "minus_measured": {"Debye temperature": 89}}, {"method": "r²SCAN+D3, from the elastic constants", "program": "our DFT code", "structure_from": "r²SCAN+D3", "calculation": "Christoffel's equation for sound", "magnetic_order_of_its_ground_state": "antiferromagnetic", "values": {"Debye temperature": 750}, "minus_measured": {"Debye temperature": 106}, "vCPU_hours": 12, "longest_run": "Our DFT code, r²SCAN+D3 relaxation in a fixed cell for the elastic constants (16 atoms, 2,016 k-points, spin-polarised, 5 steps): 11 min on 16 vCPUs (Intel Xeon)"}, {"method": "r²SCAN+D4, from the elastic constants", "program": "our DFT code", "structure_from": "r²SCAN+D4", "calculation": "Christoffel's equation for sound", "magnetic_order_of_its_ground_state": "antiferromagnetic", "values": {"Debye temperature": 746}, "minus_measured": {"Debye temperature": 102}, "vCPU_hours": 11, "longest_run": "Our DFT code, r²SCAN+D4 relaxation in a fixed cell for the elastic constants (16 atoms, 2,016 k-points, spin-polarised, 5 steps): 11 min on 16 vCPUs (Intel Xeon)"}, {"method": "r²SCAN+rVV10, from the elastic constants", "program": "our DFT code", "structure_from": "r²SCAN+rVV10", "calculation": "Christoffel's equation for sound", "magnetic_order_of_its_ground_state": "antiferromagnetic", "values": {"Debye temperature": 744}, "minus_measured": {"Debye temperature": 100}, "vCPU_hours": 19, "longest_run": "Our DFT code, r²SCAN+rVV10 relaxation in a fixed cell for the elastic constants (16 atoms, 2,016 k-points, spin-polarised, 4 steps): 19 min on 16 vCPUs (Intel Xeon)"}, {"method": "r²SCAN, from the elastic constants", "program": "our DFT code", "structure_from": "r²SCAN", "calculation": "Christoffel's equation for sound", "magnetic_order_of_its_ground_state": "antiferromagnetic", "values": {"Debye temperature": 738}, "minus_measured": {"Debye temperature": 94}, "vCPU_hours": 11, "longest_run": "Our DFT code, r²SCAN relaxation in a fixed cell for the elastic constants (16 atoms, 2,016 k-points, spin-polarised, 4 steps): 11 min on 16 vCPUs (Intel Xeon)"}, {"method": "r²SCAN, from the elastic constants", "program": "VASP 6.6.1", "structure_from": "r²SCAN", "calculation": "Christoffel's equation for sound", "magnetic_order_of_its_ground_state": "antiferromagnetic", "values": {"Debye temperature": 737}, "minus_measured": {"Debye temperature": 93}}, {"method": "SCAN, from the elastic constants", "program": "VASP 6.6.1", "structure_from": "SCAN", "calculation": "Christoffel's equation for sound", "magnetic_order_of_its_ground_state": "antiferromagnetic", "values": {"Debye temperature": 738}, "minus_measured": {"Debye temperature": 94}}], "hybrid functionals": [{"method": "HSE06+D3, from the polycrystal's moduli", "program": "our DFT code", "structure_from": "HSE06+D3", "calculation": "small strains in HSE06", "magnetic_order_of_its_ground_state": "ferrimagnetic", "notes": ["Those differ slightly, which adds to the error of any difference between the runs, and can by itself fail a check."], "caution": "Some of these results are doubtful; see the notes after them.", "values": {"Debye temperature": 703}, "minus_measured": {"Debye temperature": 59}, "vCPU_hours": 49, "longest_run": "Our DFT code, HSE06+D3 relaxation in a fixed cell for the elastic constants (16 atoms, 32 k-points, spin-polarised, 7 steps): 20 min on 16 vCPUs (Intel Xeon)", "notes_on_the_results": {"notes": ["Our DFT code strained the relaxed crystal in HSE06+D3. Its largest moment is 2.04 μB. Its stresses are corrected for a coarse k-mesh by runs of r²SCAN+rVV10.", "r²SCAN has next to no gap there, so that correction is rough.", "The constants are rough, as the moments change abruptly under strain and the different strains' results disagree by up to 25 GPa.", "With 64 k-points on the coarse mesh in place of 32, the bulk and shear moduli are 105 and 118 GPa, and single strains' stiffnesses move by up to 24%."]}}, {"method": "HSEsol, from the polycrystal's moduli", "program": "our DFT code", "structure_from": "HSEsol", "calculation": "small strains in a hybrid", "magnetic_order_of_its_ground_state": "ferrimagnetic", "notes": ["Those differ slightly, which adds to the error of any difference between the runs, and can by itself fail a check."], "caution": "Some of these results are doubtful; see the notes after them.", "values": {"Debye temperature": 707}, "minus_measured": {"Debye temperature": 63}, "vCPU_hours": 43, "longest_run": "Our DFT code, HSEsol relaxation in a fixed cell for the elastic constants (16 atoms, 32 k-points, spin-polarised, 7 steps): 16 min on 16 vCPUs (Intel Xeon)", "notes_on_the_results": {"notes": ["Our DFT code strained the relaxed crystal in HSEsol. Its largest moment is 1.82 μB. Its stresses are corrected for a coarse k-mesh by runs of r²SCAN.", "r²SCAN has next to no gap there, so that correction is rough.", "With 64 k-points on the coarse mesh in place of 32, the bulk and shear moduli are 112 and 124 GPa, and single strains' stiffnesses move by up to 10%."]}}]}, "without_a_value": [{"methods": ["small strains in HSE06, on HSE06 in our DFT code"], "why": "It ran, and gave no value of this that we count. Its report says: There are no reliable elastic constants in HSE06. A strained cell lies 0.9 meV per atom higher than it would if its stress were linear in the strain, so the stresses give no reliable elastic constants. That can happen where a strain lets an open shell's orbitals or spins settle into another state, or where the crystal is near an instability."}, {"methods": ["small strains in a hybrid, on PBE0 in our DFT code"], "why": "It ran, and gave no value of this that we count. Its report says: There are no reliable elastic constants in PBE0. A strained cell lies 2.7 meV per atom lower than it would if its stress were linear in the strain, so the stresses give no reliable elastic constants. That can happen where a strain lets an open shell's orbitals or spins settle into another state, or where the crystal is near an instability."}, {"methods": ["small strains in a hybrid, on B3LYP in our DFT code"], "why": "It ran, and gave no value of this that we count. Its report says: There are no reliable elastic constants in B3LYP. A strained cell lies 5.9 meV per atom lower than it would if its stress were linear in the strain, so the stresses give no reliable elastic constants. That can happen where a strain lets an open shell's orbitals or spins settle into another state, or where the crystal is near an instability."}, {"methods": ["small strains in a hybrid, on r²SCANh in our DFT code"], "why": "It ran, and gave no value of this that we count. Its report says: There are no reliable elastic constants in r²SCANh. A strained cell lies 1.5 meV per atom lower than it would if its stress were linear in the strain, so the stresses give no reliable elastic constants. That can happen where a strain lets an open shell's orbitals or spins settle into another state, or where the crystal is near an instability."}, {"methods": ["small strains in a hybrid, on r²SCAN0 in our DFT code"], "why": "It ran, and gave no value of this that we count. Its report says: There are no reliable elastic constants in r²SCAN0. A strained cell lies 0.8 meV per atom lower than it would if its stress were linear in the strain, so the stresses give no reliable elastic constants. That can happen where a strain lets an open shell's orbitals or spins settle into another state, or where the crystal is near an instability."}, {"methods": ["Christoffel's equation for sound, on PBE+U in our DFT code"], "why": "Our set-up doesn't run it: It has no ground state to start from. PBE+U's Hubbard U and elements' energies were fitted to oxides, and don't hold in an alloy."}, {"methods": ["Christoffel's equation for sound, on revTPSS in VASP"], "why": "It ran, and gave no value of this that we count. Its report says: Sound, from the elastic constants by VASP's revTPSS: not settled, since a strained cell's calculation failed."}, {"methods": ["Christoffel's equation for sound, on OFR2 in VASP"], "why": "It ran, and gave no value of this that we count. Its report says: Sound, from the elastic constants by VASP's OFR2: not settled, since a strained cell's calculation failed."}]}